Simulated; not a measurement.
{"formula": "Ti2GeC", "space_group": "P6_3/mmc", "property": "Sommerfeld coefficient", "units": {"Sommerfeld coefficient": "mJ/(mol K²)"}, "notes": ["A measured coefficient includes the enhancement of the electrons' mass by phonons and by spin fluctuations.", "A value from a ground state's bands leaves out spin–orbit coupling.", "The starting structure is a calculated one from the Materials Project, with 8 atoms in the primitive cell.", "A method without structure_from relaxed the crystal itself. Its time sums all of its runs on this crystal, with any search of magnetic orders. A method with structure_from starts from that ground state, whose runs its time leaves out, and so does one with relaxed_again_from, which then relaxes the crystal by its own method. Runs on elements and free atoms, which many crystals share, are mostly left out too. Machines differ, so like runs' times can differ severalfold. K-points are counted before symmetry."], "measured": [{"quantity": "Sommerfeld coefficient", "value": 4.8, "conditions": "at low temperatures, from the heat capacity", "source": "quoted by Hadi et al., Journal of Scientific Research, 2014"}], "calculated": {"the local density approximation": [{"method": "LDA's bands alone, averaged over about 0.1 eV", "program": "our DFT code", "values": {"Sommerfeld coefficient": 4.06}, "minus_measured": {"Sommerfeld coefficient": -0.74}, "vCPU_hours": 0.086, "longest_run": "Our DFT code, LDA single point with band energies (8 atoms, 507 k-points, bands at 216 k-points): 20 s on 4 vCPUs (AMD EPYC)"}], "GGAs": [{"method": "AM05's bands alone, averaged over about 0.1 eV", "program": "VASP 6.6.1", "values": {"Sommerfeld coefficient": 4.01}, "minus_measured": {"Sommerfeld coefficient": -0.79}}, {"method": "BLYP's bands alone, averaged over about 0.1 eV", "program": "our DFT code", "values": {"Sommerfeld coefficient": 4.35}, "minus_measured": {"Sommerfeld coefficient": -0.45}, "vCPU_hours": 0.098, "longest_run": "Our DFT code, BLYP single point with band energies (8 atoms, 441 k-points, bands at 164 k-points): 20 s on 4 vCPUs (AMD EPYC)"}, {"method": "PBE's bands alone, averaged over about 0.1 eV", "program": "our DFT code", "values": {"Sommerfeld coefficient": 4.01}, "minus_measured": {"Sommerfeld coefficient": -0.79}, "vCPU_hours": 0.096, "longest_run": "Our DFT code, PBE single point with band energies (8 atoms, 507 k-points, bands at 164 k-points): 21 s on 4 vCPUs (AMD EPYC)"}, {"method": "PBEsol's bands alone, averaged over about 0.1 eV", "program": "our DFT code", "values": {"Sommerfeld coefficient": 3.77}, "minus_measured": {"Sommerfeld coefficient": -1.03}, "vCPU_hours": 0.082, "longest_run": "Our DFT code, PBEsol single point with band energies (8 atoms, 507 k-points, bands at 164 k-points): 19 s on 4 vCPUs (AMD EPYC)"}, {"method": "revPBE's bands alone, averaged over about 0.1 eV", "program": "our DFT code", "values": {"Sommerfeld coefficient": 4.09}, "minus_measured": {"Sommerfeld coefficient": -0.71}, "vCPU_hours": 0.081, "longest_run": "Our DFT code, revPBE relaxation (8 atoms, 1,024 k-points, 5 steps): 20 s on 4 vCPUs (AMD EPYC)"}, {"method": "RPBE's bands alone, averaged over about 0.1 eV", "program": "our DFT code", "values": {"Sommerfeld coefficient": 4.13}, "minus_measured": {"Sommerfeld coefficient": -0.67}, "vCPU_hours": 0.08, "longest_run": "Our DFT code, RPBE relaxation (8 atoms, 1,024 k-points, 5 steps): 20 s on 4 vCPUs (AMD EPYC)"}], "GGAs with dispersion forces": [{"method": "BEEF-vdW's bands alone, averaged over about 0.1 eV", "program": "VASP 6.6.1", "values": {"Sommerfeld coefficient": 4.36}, "minus_measured": {"Sommerfeld coefficient": -0.44}}, {"method": "optB86b-vdW's bands alone, averaged over about 0.1 eV", "program": "VASP 6.6.1", "values": {"Sommerfeld coefficient": 4.24}, "minus_measured": {"Sommerfeld coefficient": -0.56}}, {"method": "optB88-vdW's bands alone, averaged over about 0.1 eV", "program": "VASP 6.6.1", "values": {"Sommerfeld coefficient": 4.38}, "minus_measured": {"Sommerfeld coefficient": -0.42}}, {"method": "PBE+D3's bands alone, averaged over about 0.1 eV", "program": "our DFT code", "values": {"Sommerfeld coefficient": 3.74}, "minus_measured": {"Sommerfeld coefficient": -1.06}, "vCPU_hours": 0.096, "longest_run": "Our DFT code, PBE+D3 single point with band energies (8 atoms, 507 k-points, bands at 164 k-points): 19 s on 4 vCPUs (AMD EPYC)"}, {"method": "rev-vdW-DF2's bands alone, averaged over about 0.1 eV", "program": "VASP 6.6.1", "values": {"Sommerfeld coefficient": 4.26}, "minus_measured": {"Sommerfeld coefficient": -0.54}}, {"method": "revPBE+D3's bands alone, averaged over about 0.1 eV", "program": "our DFT code", "values": {"Sommerfeld coefficient": 3.44}, "minus_measured": {"Sommerfeld coefficient": -1.36}, "vCPU_hours": 0.097, "longest_run": "Our DFT code, revPBE+D3 single point with band energies (8 atoms, 507 k-points, bands at 174 k-points): 18 s on 4 vCPUs (AMD EPYC)"}, {"method": "rVV10's bands alone, averaged over about 0.1 eV", "program": "VASP 6.6.1", "values": {"Sommerfeld coefficient": 4.42}, "minus_measured": {"Sommerfeld coefficient": -0.38}}, {"method": "vdW-DF-cx's bands alone, averaged over about 0.1 eV", "program": "VASP 6.6.1", "values": {"Sommerfeld coefficient": 4.14}, "minus_measured": {"Sommerfeld coefficient": -0.66}}, {"method": "vdW-DF2's bands alone, averaged over about 0.1 eV", "program": "VASP 6.6.1", "values": {"Sommerfeld coefficient": 4.8}, "minus_measured": {"Sommerfeld coefficient": 0.0}}, {"method": "vdW-DF3-opt2's bands alone, averaged over about 0.1 eV", "program": "VASP 6.6.1", "values": {"Sommerfeld coefficient": 4.24}, "minus_measured": {"Sommerfeld coefficient": -0.56}}], "meta-GGAs": [{"method": "LAK's bands alone, averaged over about 0.1 eV", "program": "VASP 6.6.1", "values": {"Sommerfeld coefficient": 4.04}, "minus_measured": {"Sommerfeld coefficient": -0.76}}, {"method": "MS2's bands alone, averaged over about 0.1 eV", "program": "VASP 6.6.1", "values": {"Sommerfeld coefficient": 4.02}, "minus_measured": {"Sommerfeld coefficient": -0.78}}, {"method": "OFR2's bands alone, averaged over about 0.1 eV", "program": "VASP 6.6.1", "values": {"Sommerfeld coefficient": 4.19}, "minus_measured": {"Sommerfeld coefficient": -0.61}}, {"method": "revTPSS's bands alone, averaged over about 0.1 eV", "program": "VASP 6.6.1", "values": {"Sommerfeld coefficient": 4.0}, "minus_measured": {"Sommerfeld coefficient": -0.8}}, {"method": "r²SCAN's bands alone, averaged over about 0.1 eV", "program": "our DFT code", "values": {"Sommerfeld coefficient": 3.71}, "minus_measured": {"Sommerfeld coefficient": -1.09}, "vCPU_hours": 0.064, "longest_run": "Our DFT code, r²SCAN relaxation (8 atoms, 1,024 k-points, 4 steps): 10 s on 4 vCPUs (Intel Xeon 6975P-C)"}, {"method": "r²SCAN's bands alone, averaged over about 0.1 eV", "program": "VASP 6.6.1", "values": {"Sommerfeld coefficient": 4.06}, "minus_measured": {"Sommerfeld coefficient": -0.74}}, {"method": "r²SCAN+D3's bands alone, averaged over about 0.1 eV", "program": "our DFT code", "values": {"Sommerfeld coefficient": 3.65}, "minus_measured": {"Sommerfeld coefficient": -1.15}, "vCPU_hours": 0.11, "longest_run": "Our DFT code, r²SCAN+D3 single point with band energies (8 atoms, 507 k-points, bands at 164 k-points): 17 s on 4 vCPUs (AMD EPYC)"}, {"method": "r²SCAN+D4's bands alone, averaged over about 0.1 eV", "program": "our DFT code", "values": {"Sommerfeld coefficient": 3.69}, "minus_measured": {"Sommerfeld coefficient": -1.11}, "vCPU_hours": 0.14, "longest_run": "Our DFT code, r²SCAN+D4 single point with band energies (8 atoms, 507 k-points, bands at 164 k-points): 21 s on 4 vCPUs (AMD EPYC)"}, {"method": "r²SCAN+rVV10's bands alone, averaged over about 0.1 eV", "program": "our DFT code", "values": {"Sommerfeld coefficient": 3.68}, "minus_measured": {"Sommerfeld coefficient": -1.12}, "vCPU_hours": 0.13, "longest_run": "Our DFT code, r²SCAN+rVV10 single point (8 atoms, 1,024 k-points): 11 s on 4 vCPUs (AMD EPYC)"}, {"method": "SCAN's bands alone, averaged over about 0.1 eV", "program": "VASP 6.6.1", "values": {"Sommerfeld coefficient": 3.99}, "minus_measured": {"Sommerfeld coefficient": -0.81}}]}}